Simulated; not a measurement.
{"formula": "ZrCo", "space_group": "Pm-3m", "property": "formation and cohesive energy", "units": {"formation energy": "eV per atom", "cohesive energy": "eV per atom"}, "notes": ["A measured enthalpy of formation is usually for about 298 K, and from the elements in their standard states. It includes zero-point motion and the heat that the compound and its elements take up from 0 K, which a calculated formation energy leaves out.", "The measured volume is a single paper's, mostly at room temperature, and other papers' can differ from it by 1 or 2%.", "The starting structure is a measured one from the Crystallography Open Database, with 2 atoms in the primitive cell.", "Each ground state has the lowest of a few collinear magnetic orders, which needn't be the real crystal's.", "A method without structure_from relaxed the crystal itself. Its time sums all of its runs on this crystal, with any search of magnetic orders. A method with structure_from starts from that ground state, whose runs its time leaves out, and so does one with relaxed_again_from, which then relaxes the crystal by its own method. Runs on elements and free atoms, which many crystals share, are mostly left out too. Machines differ, so like runs' times can differ severalfold. K-points are counted before symmetry."], "measured": [{"quantity": "enthalpy of formation", "value": -0.371, "conditions": "by direct synthesis calorimetry, taken here to be of the form with space group Pm-3m", "source": "Guo and Kleppa, Journal of Alloys and Compounds, 1998"}, {"quantity": "cohesive energy", "value": 5.7, "conditions": "as an enthalpy, which we made from the first enthalpy of formation above and the elements' measured enthalpies of atomisation at 298 K", "source": "for the elements, McBride et al., NASA Glenn Coefficients for Calculating Thermodynamic Properties of Individual Species, 2002", "remark": "Vibrations, and the free atoms' spin–orbit coupling, usually put such a value below the cohesive energy that is calculated without them, most of all with light or with heavy elements."}], "calculated": {"learned potentials": [{"method": "MACE-MPA-0 (a learned potential that was trained on PBE), at its own relaxed structure and not DFT's", "program": "UPET 0.3.1; MACE 0.3.16; ASE 3.30", "values": {"formation energy": -0.283}, "minus_measured": {"formation energy": 0.088}, "vCPU_hours": 0.29, "longest_run": "The learned potentials MACE-MPA-0, PET-MAD, PET-OMat and PET-OMATPES, relaxation in each (34 atoms): 29 s on 4 vCPUs (AMD EPYC)", "time_is_shared_with": ["PET-OMATPES", "PET-OMat"]}, {"method": "PET-OMat (a learned potential that was trained on PBE), at its own relaxed structure and not DFT's", "program": "UPET 0.3.1; MACE 0.3.16; ASE 3.30", "values": {"formation energy": -0.309}, "minus_measured": {"formation energy": 0.062}, "vCPU_hours": 0.29, "longest_run": "The learned potentials MACE-MPA-0, PET-MAD, PET-OMat and PET-OMATPES, relaxation in each (34 atoms): 29 s on 4 vCPUs (AMD EPYC)", "time_is_shared_with": ["PET-OMATPES", "MACE-MPA-0"]}, {"method": "PET-OMATPES (a learned potential that was trained on r²SCAN), at its own relaxed structure and not DFT's", "program": "UPET 0.3.1; MACE 0.3.16; ASE 3.30", "notes": ["In our tests against r²SCAN, PET-OMATPES's formation energies were typically 0.1 eV too low for each Co (with a scatter of 0.1)."], "values": {"formation energy": -0.34}, "minus_measured": {"formation energy": 0.031}, "vCPU_hours": 0.29, "longest_run": "The learned potentials MACE-MPA-0, PET-MAD, PET-OMat and PET-OMATPES, relaxation in each (34 atoms): 29 s on 4 vCPUs (AMD EPYC)", "time_is_shared_with": ["PET-OMat", "MACE-MPA-0"]}], "the local density approximation": [{"method": "LDA", "program": "our DFT code", "notes": ["Its PAW files were made for PBE, and in tests two programs' LDA formation energies typically differed by 0.01 eV per atom, and by 0.02 in oxides."], "values": {"formation energy": -0.324}, "minus_measured": {"formation energy": 0.047}, "volume_above_measured_percent": -8.1, "magnetic_order": "none", "vCPU_hours": 0.069, "longest_run": "Our DFT code, LDA single point (4 atoms, 1,024 k-points, spin-polarised, light settings): 17 s on 4 vCPUs (AMD EPYC)"}], "GGAs": [{"method": "BLYP", "program": "our DFT code", "values": {"formation energy": -0.348}, "minus_measured": {"formation energy": 0.023}, "volume_above_measured_percent": 3.8, "magnetic_order": "ferromagnetic", "vCPU_hours": 0.14, "longest_run": "Our DFT code, BLYP relaxation (2 atoms, 6,912 k-points, spin-polarised, 4 steps): 20 s on 4 vCPUs (AMD EPYC)"}, {"method": "PBE", "program": "VASP 6.6.1", "values": {"formation energy": -0.311}, "minus_measured": {"formation energy": 0.06}, "volume_above_measured_percent": 0.1, "magnetic_order": "antiferromagnetic, undecided"}, {"method": "PBE", "program": "our DFT code", "values": {"formation energy": -0.307}, "minus_measured": {"formation energy": 0.064}, "volume_above_measured_percent": 0.1, "magnetic_order": "antiferromagnetic, undecided", "vCPU_hours": 0.33, "longest_run": "Our DFT code, PBE relaxation (8 atoms, 256 k-points, spin-polarised, 7 steps): 56 s on 4 vCPUs (AMD EPYC)"}, {"method": "PBEsol", "program": "our DFT code", "values": {"formation energy": -0.297}, "minus_measured": {"formation energy": 0.074}, "volume_above_measured_percent": -5.3, "magnetic_order": "ferromagnetic, undecided", "vCPU_hours": 0.45, "longest_run": "Our DFT code, PBEsol single point (4 atoms, 1,024 k-points, spin-polarised, light settings): 78 s on 4 vCPUs (AMD EPYC)"}, {"method": "PBEsol", "program": "VASP 6.6.1", "values": {"formation energy": -0.298}, "minus_measured": {"formation energy": 0.073}, "volume_above_measured_percent": -4.9, "magnetic_order": "none"}, {"method": "revPBE", "program": "our DFT code", "values": {"formation energy": -0.303}, "minus_measured": {"formation energy": 0.068}, "volume_above_measured_percent": 2.1, "magnetic_order": "ferromagnetic, undecided", "vCPU_hours": 0.36, "longest_run": "Our DFT code, revPBE relaxation (8 atoms, 256 k-points, spin-polarised, 9 steps): 69 s on 4 vCPUs (AMD EPYC)"}, {"method": "RPBE", "program": "our DFT code", "values": {"formation energy": -0.302}, "minus_measured": {"formation energy": 0.069}, "volume_above_measured_percent": 2.8, "magnetic_order": "ferromagnetic, undecided", "vCPU_hours": 0.27, "longest_run": "Our DFT code, RPBE relaxation (8 atoms, 256 k-points, spin-polarised, 9 steps): 72 s on 4 vCPUs (AMD EPYC)"}], "GGAs with dispersion forces": [{"method": "BEEF-vdW", "program": "VASP 6.6.1", "values": {"formation energy": -0.311}, "minus_measured": {"formation energy": 0.06}, "volume_above_measured_percent": 1.4, "magnetic_order": "ferromagnetic, undecided"}, {"method": "optB86b-vdW", "program": "VASP 6.6.1", "values": {"formation energy": -0.314}, "minus_measured": {"formation energy": 0.057}, "volume_above_measured_percent": -2.7, "magnetic_order": "ferromagnetic, undecided"}, {"method": "PBE+D3", "program": "our DFT code", "values": {"formation energy": -0.324}, "minus_measured": {"formation energy": 0.047}, "volume_above_measured_percent": -3.5, "magnetic_order": "antiferromagnetic, undecided", "vCPU_hours": 0.6, "longest_run": "Our DFT code, PBE+D3 relaxation (8 atoms, 288 k-points, spin-polarised, 7 steps): 67 s on 4 vCPUs (AMD EPYC)"}, {"method": "rev-vdW-DF2", "program": "VASP 6.6.1", "values": {"formation energy": -0.321}, "minus_measured": {"formation energy": 0.05}, "volume_above_measured_percent": -2.9, "magnetic_order": "antiferromagnetic, undecided"}, {"method": "revPBE+D3", "program": "our DFT code", "values": {"formation energy": -0.328}, "minus_measured": {"formation energy": 0.043}, "volume_above_measured_percent": -4.7, "magnetic_order": "antiferromagnetic, undecided", "vCPU_hours": 0.53, "longest_run": "Our DFT code, revPBE+D3 relaxation (8 atoms, 288 k-points, spin-polarised, 5 steps): 52 s on 4 vCPUs (AMD EPYC)"}, {"method": "rVV10", "program": "VASP 6.6.1", "values": {"formation energy": -0.327}, "minus_measured": {"formation energy": 0.044}, "volume_above_measured_percent": 1.6, "magnetic_order": "antiferromagnetic, undecided"}, {"method": "vdW-DF-cx", "program": "VASP 6.6.1", "values": {"formation energy": -0.306}, "minus_measured": {"formation energy": 0.065}, "volume_above_measured_percent": -4.9, "magnetic_order": "none"}, {"method": "vdW-DF2", "program": "VASP 6.6.1", "values": {"formation energy": -0.373}, "minus_measured": {"formation energy": -0.002}, "volume_above_measured_percent": 6.3, "magnetic_order": "antiferromagnetic, undecided"}, {"method": "vdW-DF3-opt2", "program": "VASP 6.6.1", "values": {"formation energy": -0.324}, "minus_measured": {"formation energy": 0.047}, "volume_above_measured_percent": -3.4, "magnetic_order": "antiferromagnetic, undecided"}], "meta-GGAs": [{"method": "LAK", "program": "VASP 6.6.1", "values": {"formation energy": -0.281}, "minus_measured": {"formation energy": 0.09}, "volume_above_measured_percent": 8.5, "magnetic_order": "ferromagnetic"}, {"method": "MS2", "program": "VASP 6.6.1", "notes": ["In our tests on magnetic metals, MS2's runs in VASP on one structure settled in states up to 0.17 eV per atom apart."], "values": {"formation energy": -0.397}, "minus_measured": {"formation energy": -0.026}, "volume_above_measured_percent": 0.3, "magnetic_order": "ferromagnetic", "notes_on_the_results": {"notes": ["Its formation energy is from hcp Zr (space group P6_3/mmc) and ferromagnetic fcc Co (space group Fm-3m, not its usual form)."]}}, {"method": "revTPSS", "program": "VASP 6.6.1", "notes": ["In our tests this functional took one or more elements, which it isn't run on, to energies that seem too low by over 0.1 eV per atom. A compound could do the same."], "values": {"formation energy": -0.302}, "minus_measured": {"formation energy": 0.069}, "volume_above_measured_percent": -2.4, "magnetic_order": "ferromagnetic"}, {"method": "r²SCAN", "program": "our DFT code", "notes": ["Its formation energy is from ω-Zr (space group P6/mmm, lower in r²SCAN than its usual form) and ferromagnetic fcc Co (space group Fm-3m, lower in r²SCAN than its usual form)."], "values": {"formation energy": -0.318, "cohesive energy": 5.53}, "minus_measured": {"formation energy": 0.053, "cohesive energy": -0.17}, "volume_above_measured_percent": 1.4, "magnetic_order": "ferromagnetic", "vCPU_hours": 0.85, "longest_run": "Our DFT code, r²SCAN relaxation (4 atoms, 3,150 k-points, spin-polarised, 5 steps): 84 s on 16 vCPUs (Intel Xeon)"}, {"method": "r²SCAN", "program": "VASP 6.6.1", "notes": ["Its formation energy is from ω-Zr (space group P6/mmm, lower in r²SCAN than its usual form) and ferromagnetic fcc Co (space group Fm-3m, lower in r²SCAN than its usual form)."], "values": {"formation energy": -0.32, "cohesive energy": 5.51}, "minus_measured": {"formation energy": 0.051, "cohesive energy": -0.19}, "volume_above_measured_percent": 1.5, "magnetic_order": "ferromagnetic"}, {"method": "r²SCAN+D3", "program": "our DFT code", "values": {"formation energy": -0.321}, "minus_measured": {"formation energy": 0.05}, "volume_above_measured_percent": -0.3, "magnetic_order": "ferromagnetic", "vCPU_hours": 0.45, "longest_run": "Our DFT code, r²SCAN+D3 relaxation (2 atoms, 6,912 k-points, spin-polarised, 4 steps): 34 s on 4 vCPUs (AMD EPYC)"}, {"method": "r²SCAN+D4", "program": "our DFT code", "values": {"formation energy": -0.306}, "minus_measured": {"formation energy": 0.065}, "volume_above_measured_percent": 0.8, "magnetic_order": "ferromagnetic", "vCPU_hours": 0.48, "longest_run": "Our DFT code, r²SCAN+D4 relaxation (2 atoms, 6,912 k-points, spin-polarised, 4 steps): 29 s on 4 vCPUs (AMD EPYC)"}, {"method": "r²SCAN+rVV10", "program": "our DFT code", "values": {"formation energy": -0.315, "cohesive energy": 5.8}, "minus_measured": {"formation energy": 0.056, "cohesive energy": 0.1}, "volume_above_measured_percent": 0.4, "magnetic_order": "ferromagnetic", "vCPU_hours": 0.5, "longest_run": "Our DFT code, r²SCAN+rVV10 relaxation (2 atoms, 2,916 k-points, spin-polarised, 5 steps): 28 s on 4 vCPUs (AMD EPYC)", "notes_on_the_results": {"notes": ["Its formation energy is from ω-Zr (space group P6/mmm, lower in r²SCAN+rVV10 than its usual form) and ferromagnetic fcc Co (space group Fm-3m, lower in r²SCAN+rVV10 than its usual form)."]}}], "hybrid functionals": [{"method": "B3LYP", "program": "our DFT code", "values": {"formation energy": -0.444}, "minus_measured": {"formation energy": -0.073}, "volume_above_measured_percent": 6.3, "magnetic_order": "ferromagnetic, undecided", "vCPU_hours": 23, "longest_run": "Our DFT code, B3LYP relaxation (8 atoms, 432 k-points, spin-polarised, 6 steps): 24 min on 32 vCPUs (Intel Xeon)"}, {"method": "HSE06", "program": "our DFT code", "values": {"formation energy": -0.448}, "minus_measured": {"formation energy": -0.077}, "volume_above_measured_percent": 4.6, "magnetic_order": "ferromagnetic, undecided", "vCPU_hours": 22, "longest_run": "Our DFT code, HSE06 relaxation (8 atoms, 432 k-points, spin-polarised, 7 steps): 22 min on 32 vCPUs (Intel Xeon)"}, {"method": "HSE06+D3", "program": "our DFT code", "values": {"formation energy": -0.449}, "minus_measured": {"formation energy": -0.078}, "volume_above_measured_percent": -0.6, "magnetic_order": "ferromagnetic, undecided", "vCPU_hours": 14, "longest_run": "Our DFT code, HSE06+D3 relaxation (8 atoms, 432 k-points, spin-polarised, 6 steps): 12 min on 32 vCPUs (AMD EPYC)"}, {"method": "HSEsol", "program": "our DFT code", "values": {"formation energy": -0.415}, "minus_measured": {"formation energy": -0.044}, "volume_above_measured_percent": 1.1, "magnetic_order": "ferromagnetic, undecided", "vCPU_hours": 13, "longest_run": "Our DFT code, HSEsol relaxation (8 atoms, 432 k-points, spin-polarised, 4 steps): 10 min on 32 vCPUs (Intel Xeon)"}, {"method": "PBE0", "program": "our DFT code", "values": {"formation energy": -0.461}, "minus_measured": {"formation energy": -0.09}, "volume_above_measured_percent": 4.7, "magnetic_order": "ferromagnetic", "vCPU_hours": 24, "longest_run": "Our DFT code, PBE0 relaxation (8 atoms, 432 k-points, spin-polarised, 6 steps): 20 min on 32 vCPUs (Intel Xeon)"}, {"method": "r²SCAN0", "program": "our DFT code", "values": {"formation energy": -0.519}, "minus_measured": {"formation energy": -0.148}, "volume_above_measured_percent": 5.7, "magnetic_order": "ferromagnetic", "vCPU_hours": 26, "longest_run": "Our DFT code, r²SCAN0 relaxation (8 atoms, 432 k-points, spin-polarised, 7 steps): 24 min on 32 vCPUs (Intel Xeon)", "notes_on_the_results": {"notes": ["Its formation energy is from ω-Zr (space group P6/mmm; r²SCAN0 puts this form 18 meV per atom lower than hcp Zr) and hcp Co (space group P6_3/mmc, antiferromagnetic in the lowest state that our search found in r²SCAN0, unlike the real metal)."]}}, {"method": "r²SCANh", "program": "our DFT code", "values": {"formation energy": -0.391}, "minus_measured": {"formation energy": -0.02}, "volume_above_measured_percent": 3.5, "magnetic_order": "ferromagnetic, undecided", "vCPU_hours": 14, "longest_run": "Our DFT code, r²SCANh relaxation (8 atoms, 432 k-points, spin-polarised, 6 steps): 15 min on 32 vCPUs (Intel Xeon)"}], "the RPA": [{"method": "RPA", "program": "VASP 6.6.1", "structure_from": "r²SCAN", "magnetic_order_of_its_ground_state": "ferromagnetic", "qualified_as": {"formation energy": "from hcp Zr and ferromagnetic hcp Co"}, "uncertainty_of_the_calculation": {"formation energy": 0.05, "cohesive energy": 0.33}, "notes": ["In our two tests on magnetic alloys the RPA was no surer than r²SCAN: both came within 0.02 eV per atom of CoPt's measured formation enthalpy, and bound FePt about 0.1 too strongly.", "The RPA's orbitals, r²SCAN's and not PBEsol's, were chosen here partly because they matched measured energies and volumes slightly better, in tests that may have included this crystal."], "values": {"formation energy": -0.23, "cohesive energy": 5.31}, "minus_measured": {"formation energy": 0.14, "cohesive energy": -0.39}}]}, "without_a_value": [{"methods": ["AM05 in VASP"], "why": "It ran, and gave no value of this that we count. Its report says: Elemental Zr couldn't be calculated in AM05, so there is no formation energy."}, {"methods": ["PBE+U in our DFT code"], "why": "Our set-up doesn't run it: PBE+U's Hubbard U and elements' energies were fitted to oxides, and don't hold in an alloy."}, {"methods": ["SCAN in VASP"], "why": "Our set-up doesn't run it."}, {"methods": ["r²SCAN-L in VASP", "OFR2 in VASP"], "why": "It gave no result. The electrons did not reach self-consistency."}, {"methods": ["AFQMC on cohesion, on r²SCAN in our DFT code"], "why": "Our set-up doesn't run it: As it's set up here, AFQMC walks closed shells at one k-point, so it takes only an insulator without moments, and this crystal isn't one."}, {"methods": ["diffusion Monte Carlo on cohesion, on r²SCAN in our DFT code"], "why": "Our set-up doesn't run it: As it's set up here, diffusion Monte Carlo takes only an insulator without moments, and this crystal isn't one."}, {"methods": ["BEEF-vdW's ensemble (compare: elements), on r²SCAN in our DFT code"], "why": "It gave no result. The structure did not settle into a minimum."}]}